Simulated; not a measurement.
{"formula": "GdB6", "space_group": "Pm-3m", "property": "cell", "units": {"volume": "Å³ per atom", "a": "Å"}, "notes": ["The measured volume is a single paper's, mostly at room temperature, and other papers' can differ from it by 1 or 2%.", "A calculated cell leaves out zero-point and thermal expansion, unless its method names them.", "The starting structure is a measured one from the Crystallography Open Database, with 7 atoms in the primitive cell.", "Each ground state has the lowest of a few collinear magnetic orders, which needn't be the real crystal's.", "A method without structure_from relaxed the crystal itself. Its time sums all of its runs on this crystal, with any search of magnetic orders. A method with structure_from starts from that ground state, whose runs its time leaves out, and so does one with relaxed_again_from, which then relaxes the crystal by its own method. Runs on elements and free atoms, which many crystals share, are mostly left out too. Machines differ, so like runs' times can differ severalfold. K-points are counted before symmetry."], "measured": [{"quantity": "volume", "value": 9.93, "conditions": "at an unlisted temperature", "source": "Comptes Rendus Hebdomadaires des Seances de l'Academie des Sciences 234, 2621, 1952; COD 1009053"}, {"quantity": "a", "value": 4.112, "conditions": "at an unlisted temperature", "source": "Comptes Rendus Hebdomadaires des Seances de l'Academie des Sciences 234, 2621, 1952; COD 1009053"}], "calculated": {"the local density approximation": [{"method": "LDA", "program": "our DFT code", "values": {"volume": 9.51, "a": 4.052}, "minus_measured": {"volume": -0.42, "a": -0.06}, "volume_above_measured_percent": -4.3, "magnetic_order": "antiferromagnetic", "vCPU_hours": 0.17, "longest_run": "Our DFT code, LDA single point (14 atoms, 686 k-points, spin-polarised): 47 s on 4 vCPUs (Intel Xeon)"}], "GGAs": [{"method": "AM05", "program": "VASP 6.6.1", "values": {"volume": 9.76, "a": 4.088}, "minus_measured": {"volume": -0.17, "a": -0.024}, "volume_above_measured_percent": -1.8, "magnetic_order": "antiferromagnetic, undecided"}, {"method": "BLYP", "program": "our DFT code", "values": {"volume": 10.15, "a": 4.141}, "minus_measured": {"volume": 0.22, "a": 0.029}, "volume_above_measured_percent": 2.2, "magnetic_order": "antiferromagnetic", "vCPU_hours": 0.18, "longest_run": "Our DFT code, BLYP single point (14 atoms, 686 k-points, spin-polarised): 42 s on 4 vCPUs (Intel Xeon)"}, {"method": "PBE", "program": "VASP 6.6.1", "values": {"volume": 9.94, "a": 4.114}, "minus_measured": {"volume": 0.01, "a": 0.002}, "volume_above_measured_percent": 0.1, "magnetic_order": "antiferromagnetic, undecided"}, {"method": "PBE", "program": "our DFT code", "values": {"volume": 9.94, "a": 4.113}, "minus_measured": {"volume": 0.01, "a": 0.001}, "volume_above_measured_percent": 0.1, "magnetic_order": "antiferromagnetic", "vCPU_hours": 0.11, "longest_run": "Our DFT code, PBE single point (14 atoms, 686 k-points, spin-polarised): 12 s on 4 vCPUs (Intel Xeon)"}, {"method": "PBEsol", "program": "our DFT code", "values": {"volume": 9.76, "a": 4.088}, "minus_measured": {"volume": -0.17, "a": -0.024}, "volume_above_measured_percent": -1.8, "magnetic_order": "antiferromagnetic", "vCPU_hours": 0.15, "longest_run": "Our DFT code, PBEsol single point with band energies (14 atoms, 686 k-points, bands at 163 k-points, spin-polarised): 18 s on 16 vCPUs (AMD EPYC)"}, {"method": "PBEsol", "program": "VASP 6.6.1", "values": {"volume": 9.76, "a": 4.087}, "minus_measured": {"volume": -0.17, "a": -0.025}, "volume_above_measured_percent": -1.8, "magnetic_order": "antiferromagnetic, undecided"}, {"method": "revPBE", "program": "our DFT code", "values": {"volume": 10.1, "a": 4.135}, "minus_measured": {"volume": 0.17, "a": 0.023}, "volume_above_measured_percent": 1.7, "magnetic_order": "antiferromagnetic", "vCPU_hours": 0.22, "longest_run": "Our DFT code, revPBE single point (14 atoms, 686 k-points, spin-polarised): 48 s on 4 vCPUs (Intel Xeon)"}, {"method": "RPBE", "program": "our DFT code", "values": {"volume": 10.15, "a": 4.142}, "minus_measured": {"volume": 0.22, "a": 0.03}, "volume_above_measured_percent": 2.2, "magnetic_order": "antiferromagnetic", "vCPU_hours": 0.25, "longest_run": "Our DFT code, RPBE single point (14 atoms, 686 k-points, spin-polarised): 57 s on 4 vCPUs (Intel Xeon)"}, {"method": "PBEsol, at 300 K with vibrations, on the crystal relaxed again in that", "program": "Our DFT code; the learned potential PET-OMat", "relaxed_again_from": "r²SCAN", "calculation": "quasi-harmonic phonons", "magnetic_order_of_its_ground_state": "antiferromagnetic", "notes": ["Learned potentials only chose its wavevectors and screened its stability."], "values": {"volume": 9.9}, "details": {"volume": "and 9.76 without them"}, "minus_measured": {"volume": -0.03}, "vCPU_hours": 22, "longest_run": "Our DFT code, PBEsol single point (42 atoms, 80 k-points, spin-polarised): 3.6 min on 16 vCPUs (Intel Xeon)"}], "GGAs with dispersion forces": [{"method": "BEEF-vdW", "program": "VASP 6.6.1", "values": {"volume": 9.96, "a": 4.116}, "minus_measured": {"volume": 0.03, "a": 0.004}, "volume_above_measured_percent": 0.3, "magnetic_order": "antiferromagnetic, undecided"}, {"method": "optB86b-vdW", "program": "VASP 6.6.1", "values": {"volume": 9.89, "a": 4.106}, "minus_measured": {"volume": -0.04, "a": -0.006}, "volume_above_measured_percent": -0.4, "magnetic_order": "antiferromagnetic, undecided"}, {"method": "optB88-vdW", "program": "VASP 6.6.1", "values": {"volume": 9.92, "a": 4.111}, "minus_measured": {"volume": -0.01, "a": -0.001}, "volume_above_measured_percent": -0.1, "magnetic_order": "antiferromagnetic, undecided"}, {"method": "PBE+D3", "program": "our DFT code", "values": {"volume": 9.7, "a": 4.079}, "minus_measured": {"volume": -0.23, "a": -0.033}, "volume_above_measured_percent": -2.4, "magnetic_order": "antiferromagnetic", "vCPU_hours": 0.23, "longest_run": "Our DFT code, PBE+D3 single point (14 atoms, 686 k-points, spin-polarised): 69 s on 4 vCPUs (AMD EPYC)"}, {"method": "rev-vdW-DF2", "program": "VASP 6.6.1", "values": {"volume": 9.87, "a": 4.104}, "minus_measured": {"volume": -0.06, "a": -0.008}, "volume_above_measured_percent": -0.6, "magnetic_order": "antiferromagnetic, undecided"}, {"method": "revPBE+D3", "program": "our DFT code", "values": {"volume": 9.63, "a": 4.07}, "minus_measured": {"volume": -0.3, "a": -0.042}, "volume_above_measured_percent": -3.0, "magnetic_order": "antiferromagnetic", "vCPU_hours": 0.16, "longest_run": "Our DFT code, revPBE+D3 single point (14 atoms, 686 k-points, spin-polarised): 38 s on 4 vCPUs (Intel Xeon)"}, {"method": "rVV10", "program": "VASP 6.6.1", "values": {"volume": 9.96, "a": 4.116}, "minus_measured": {"volume": 0.03, "a": 0.004}, "volume_above_measured_percent": 0.3, "magnetic_order": "antiferromagnetic, undecided"}, {"method": "vdW-DF-cx", "program": "VASP 6.6.1", "values": {"volume": 9.88, "a": 4.105}, "minus_measured": {"volume": -0.05, "a": -0.007}, "volume_above_measured_percent": -0.5, "magnetic_order": "antiferromagnetic, undecided"}, {"method": "vdW-DF2", "program": "VASP 6.6.1", "values": {"volume": 10.18, "a": 4.146}, "minus_measured": {"volume": 0.25, "a": 0.034}, "volume_above_measured_percent": 2.5, "magnetic_order": "antiferromagnetic, undecided"}, {"method": "vdW-DF3-opt2", "program": "VASP 6.6.1", "values": {"volume": 9.83, "a": 4.098}, "minus_measured": {"volume": -0.1, "a": -0.014}, "volume_above_measured_percent": -1.0, "magnetic_order": "antiferromagnetic, undecided"}], "meta-GGAs": [{"method": "LAK", "program": "VASP 6.6.1", "values": {"volume": 9.94, "a": 4.112}, "minus_measured": {"volume": 0.01, "a": 0.0}, "volume_above_measured_percent": 0.0, "magnetic_order": "antiferromagnetic"}, {"method": "r²SCAN", "program": "our DFT code", "values": {"volume": 9.85, "a": 4.1}, "minus_measured": {"volume": -0.08, "a": -0.012}, "volume_above_measured_percent": -0.9, "magnetic_order": "antiferromagnetic", "vCPU_hours": 0.17, "longest_run": "Our DFT code, r²SCAN single point with band energies (14 atoms, 686 k-points, bands at 163 k-points, spin-polarised): 14 s on 16 vCPUs (Intel Xeon)"}, {"method": "r²SCAN", "program": "VASP 6.6.1", "values": {"volume": 9.85, "a": 4.101}, "minus_measured": {"volume": -0.08, "a": -0.011}, "volume_above_measured_percent": -0.8, "magnetic_order": "antiferromagnetic"}, {"method": "r²SCAN", "program": "ABINIT 10.8.3", "values": {"volume": 9.87, "a": 4.104}, "minus_measured": {"volume": -0.06, "a": -0.008}, "volume_above_measured_percent": -0.6, "magnetic_order": "antiferromagnetic"}, {"method": "r²SCAN+D3", "program": "our DFT code", "values": {"volume": 9.73, "a": 4.084}, "minus_measured": {"volume": -0.2, "a": -0.028}, "volume_above_measured_percent": -2.0, "magnetic_order": "antiferromagnetic", "vCPU_hours": 0.37, "longest_run": "Our DFT code, r²SCAN+D3 relaxation (7 atoms, 9×9×9 k-mesh, spin-polarised, 4 steps): 42 s on 4 vCPUs (Intel Xeon)"}, {"method": "r²SCAN+D4", "program": "our DFT code", "values": {"volume": 9.76, "a": 4.088}, "minus_measured": {"volume": -0.17, "a": -0.024}, "volume_above_measured_percent": -1.8, "magnetic_order": "antiferromagnetic", "vCPU_hours": 0.29, "longest_run": "Our DFT code, r²SCAN+D4 single point with band energies (14 atoms, 686 k-points, bands at 163 k-points, spin-polarised): 27 s on 16 vCPUs (AMD EPYC)"}, {"method": "r²SCAN+rVV10", "program": "our DFT code", "values": {"volume": 9.8, "a": 4.094}, "minus_measured": {"volume": -0.13, "a": -0.018}, "volume_above_measured_percent": -1.3, "magnetic_order": "antiferromagnetic", "vCPU_hours": 0.19, "longest_run": "Our DFT code, r²SCAN+rVV10 relaxation (7 atoms, 9×9×9 k-mesh, spin-polarised, 6 steps): 14 s on 16 vCPUs (Intel Xeon)"}, {"method": "r²SCAN, at 300 K with vibrations", "program": "Our DFT code; the learned potential PET-OMat", "structure_from": "r²SCAN", "calculation": "quasi-harmonic phonons", "magnetic_order_of_its_ground_state": "antiferromagnetic", "notes": ["Learned potentials only chose its wavevectors and screened its stability."], "values": {"volume": 9.99}, "details": {"volume": "and 9.85 without them"}, "minus_measured": {"volume": 0.06}, "vCPU_hours": 33, "longest_run": "Our DFT code, r²SCAN single point (42 atoms, 72 k-points, spin-polarised): 5.2 min on 16 vCPUs (Intel Xeon)"}], "hybrid functionals": [{"method": "B3LYP", "program": "our DFT code", "values": {"volume": 9.93, "a": 4.111}, "minus_measured": {"volume": 0.0, "a": -0.001}, "volume_above_measured_percent": -0.1, "magnetic_order": "antiferromagnetic, undecided", "vCPU_hours": 2.9, "longest_run": "Our DFT code, B3LYP relaxation (14 atoms, 128 k-points, spin-polarised, 4 steps): 3.6 min on 16 vCPUs (AMD EPYC)"}, {"method": "HSE06", "program": "our DFT code", "values": {"volume": 9.8, "a": 4.094}, "minus_measured": {"volume": -0.13, "a": -0.018}, "volume_above_measured_percent": -1.3, "magnetic_order": "antiferromagnetic, undecided", "vCPU_hours": 2.6, "longest_run": "Our DFT code, HSE06 relaxation (14 atoms, 128 k-points, spin-polarised, 4 steps): 3.1 min on 16 vCPUs (AMD EPYC)"}, {"method": "HSE06+D3", "program": "our DFT code", "values": {"volume": 9.53, "a": 4.055}, "minus_measured": {"volume": -0.4, "a": -0.057}, "volume_above_measured_percent": -4.1, "magnetic_order": "antiferromagnetic, undecided", "vCPU_hours": 3.0, "longest_run": "Our DFT code, HSE06+D3 relaxation (14 atoms, 128 k-points, spin-polarised, 5 steps): 4.5 min on 16 vCPUs (AMD EPYC)"}, {"method": "HSEsol", "program": "our DFT code", "values": {"volume": 9.67, "a": 4.076}, "minus_measured": {"volume": -0.26, "a": -0.036}, "volume_above_measured_percent": -2.6, "magnetic_order": "antiferromagnetic, undecided", "vCPU_hours": 3.2, "longest_run": "Our DFT code, HSEsol relaxation (14 atoms, 128 k-points, spin-polarised, 5 steps): 3.6 min on 16 vCPUs (AMD EPYC)"}, {"method": "PBE0", "program": "our DFT code", "values": {"volume": 9.79, "a": 4.092}, "minus_measured": {"volume": -0.14, "a": -0.02}, "volume_above_measured_percent": -1.5, "magnetic_order": "antiferromagnetic, undecided", "vCPU_hours": 3.5, "longest_run": "Our DFT code, PBE0 relaxation (14 atoms, 128 k-points, spin-polarised, 5 steps): 6.2 min on 16 vCPUs (AMD EPYC)"}, {"method": "r²SCAN0", "program": "our DFT code", "values": {"volume": 9.77, "a": 4.089}, "minus_measured": {"volume": -0.16, "a": -0.023}, "volume_above_measured_percent": -1.6, "magnetic_order": "antiferromagnetic, undecided", "vCPU_hours": 5.1, "longest_run": "Our DFT code, r²SCAN0 relaxation (14 atoms, 128 k-points, spin-polarised, 5 steps): 11 min on 16 vCPUs (AMD EPYC)"}, {"method": "r²SCANh", "program": "our DFT code", "values": {"volume": 9.81, "a": 4.095}, "minus_measured": {"volume": -0.12, "a": -0.017}, "volume_above_measured_percent": -1.2, "magnetic_order": "antiferromagnetic, undecided", "vCPU_hours": 2.9, "longest_run": "Our DFT code, r²SCANh relaxation (14 atoms, 128 k-points, spin-polarised, 4 steps): 3.7 min on 16 vCPUs (AMD EPYC)"}]}, "without_a_value": [{"methods": ["SCAN in VASP"], "why": "Our set-up doesn't run it."}, {"methods": ["revTPSS in VASP"], "why": "Our set-up doesn't run it."}, {"methods": ["MS2 in VASP"], "why": "Our set-up doesn't run it."}, {"methods": ["r²SCAN-L in VASP"], "why": "Our set-up doesn't run it."}, {"methods": ["OFR2 in VASP"], "why": "Our set-up doesn't run it."}, {"methods": ["AFQMC on the volume, on r²SCAN in our DFT code"], "why": "Our set-up doesn't run it: AFQMC isn't set up for Gd, for want of an atomic dataset with which its Hartree–Fock and RPA parts are known to be sound."}]}